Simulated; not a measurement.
{"formula": "EuGa2Se4", "space_group": "Fddd", "property": "cell", "units": {"volume": "Å³ per atom", "a": "Å", "b": "Å", "c": "Å"}, "notes": ["The measured volume is a single paper's, mostly at room temperature, and other papers' can differ from it by 1 or 2%.", "A calculated cell leaves out zero-point and thermal expansion, unless its method names them.", "The starting structure is a measured one from the Crystallography Open Database, with 56 atoms in the primitive cell.", "Each ground state has the lowest of a few collinear magnetic orders, which needn't be the real crystal's.", "A method without structure_from relaxed the crystal itself. Its time sums all of its runs on this crystal, with any search of magnetic orders. A method with structure_from starts from that ground state, whose runs its time leaves out, and so does one with relaxed_again_from, which then relaxes the crystal by its own method. Runs on elements and free atoms, which many crystals share, are mostly left out too. Machines differ, so like runs' times can differ severalfold. K-points are counted before symmetry."], "notes_on_several_methods": [{"methods": ["LDA", "PBE in VASP 6.6.1", "PBEsol", "optB86b-vdW", "optB88-vdW", "PBE+D3", "rev-vdW-DF2", "rVV10", "vdW-DF-cx", "vdW-DF2", "vdW-DF3-opt2"], "note": "The ground state's runs didn't search the filling of the open d or f shell, so a state of lower energy, perhaps with a gap, may have been missed."}, {"methods": ["r²SCAN", "r²SCAN+D3", "r²SCAN+D4", "r²SCAN+rVV10"], "note": "r²SCAN can make the volume of a compound of divalent Eu 5% too small. It also binds trivalent Eu too weakly, by about 0.6 eV for each Eu atom beyond its usual error, in our test against measurement."}], "measured": [{"quantity": "volume", "value": 26.18, "conditions": "at an unlisted temperature", "source": "Revue de Chimie Minerale 18, 277, 1981; COD 1537039"}, {"quantity": "a", "value": 12.736, "conditions": "at an unlisted temperature", "source": "Revue de Chimie Minerale 18, 277, 1981; COD 1537039"}, {"quantity": "b", "value": 21.336, "conditions": "at an unlisted temperature", "source": "Revue de Chimie Minerale 18, 277, 1981; COD 1537039"}, {"quantity": "c", "value": 21.579, "conditions": "at an unlisted temperature", "source": "Revue de Chimie Minerale 18, 277, 1981; COD 1537039"}], "calculated": {"the local density approximation": [{"method": "LDA", "program": "our DFT code", "values": {"volume": 24.23, "a": 12.556, "b": 20.713, "c": 20.872}, "minus_measured": {"volume": -1.95, "a": -0.18, "b": -0.623, "c": -0.707}, "volume_above_measured_percent": -7.4, "magnetic_order": "ferrimagnetic, undecided", "vCPU_hours": 28, "longest_run": "Our DFT code, LDA single point with band energies (56 atoms, 4×4×4 k-mesh, bands at 50 k-points, spin-polarised): 7.2 min on 16 vCPUs (AMD EPYC)"}], "GGAs": [{"method": "BLYP", "program": "our DFT code", "values": {"volume": 29.23, "a": 13.216, "b": 22.104, "c": 22.415}, "minus_measured": {"volume": 3.05, "a": 0.48, "b": 0.768, "c": 0.836}, "volume_above_measured_percent": 11.7, "magnetic_order": "antiferromagnetic, undecided", "vCPU_hours": 18, "longest_run": "Our DFT code, BLYP single point with band energies (56 atoms, 3×3×3 k-mesh, bands at 39 k-points, spin-polarised): 9.1 min on 16 vCPUs (Intel Xeon)"}, {"method": "PBE", "program": "VASP 6.6.1", "values": {"volume": 27.0, "a": 12.935, "b": 21.487, "c": 21.761}, "minus_measured": {"volume": 0.82, "a": 0.199, "b": 0.151, "c": 0.182}, "volume_above_measured_percent": 3.1, "magnetic_order": "ferrimagnetic, undecided"}, {"method": "PBE", "program": "our DFT code", "values": {"volume": 27.04, "a": 12.923, "b": 21.511, "c": 21.785}, "minus_measured": {"volume": 0.86, "a": 0.187, "b": 0.175, "c": 0.206}, "volume_above_measured_percent": 3.3, "magnetic_order": "ferrimagnetic, undecided", "vCPU_hours": 29, "longest_run": "Our DFT code, PBE single point (112 atoms, 18 k-points, spin-polarised, light settings): 6.1 min on 16 vCPUs (Intel Xeon)"}, {"method": "PBEsol", "program": "our DFT code", "notes": ["PBEsol puts Eu's filled 4f levels too high, which narrows the gap of a compound of divalent Eu or closes it, and its volume can be 10% too small."], "values": {"volume": 25.21, "a": 12.686, "b": 20.987, "c": 21.21}, "minus_measured": {"volume": -0.97, "a": -0.05, "b": -0.349, "c": -0.369}, "volume_above_measured_percent": -3.7, "magnetic_order": "ferrimagnetic, undecided", "vCPU_hours": 25, "longest_run": "Our DFT code, PBEsol single point (112 atoms, 18 k-points, spin-polarised, light settings): 3.8 min on 16 vCPUs (Intel Xeon)"}, {"method": "PBEsol", "program": "VASP 6.6.1", "values": {"volume": 25.22, "a": 12.706, "b": 20.976, "c": 21.193}, "minus_measured": {"volume": -0.96, "a": -0.03, "b": -0.36, "c": -0.386}, "volume_above_measured_percent": -3.7, "magnetic_order": "ferrimagnetic, undecided"}, {"method": "revPBE", "program": "our DFT code", "values": {"volume": 28.21, "a": 13.048, "b": 21.81, "c": 22.204}, "minus_measured": {"volume": 2.03, "a": 0.312, "b": 0.474, "c": 0.625}, "volume_above_measured_percent": 7.8, "magnetic_order": "ferrimagnetic, undecided", "vCPU_hours": 13, "longest_run": "Our DFT code, revPBE single point with band energies (56 atoms, 3×3×3 k-mesh, bands at 29 k-points, spin-polarised): 3.7 min on 16 vCPUs (Intel Xeon)"}, {"method": "RPBE", "program": "our DFT code", "values": {"volume": 28.66, "a": 13.098, "b": 21.924, "c": 22.353}, "minus_measured": {"volume": 2.48, "a": 0.362, "b": 0.588, "c": 0.774}, "volume_above_measured_percent": 9.5, "magnetic_order": "ferrimagnetic, undecided", "vCPU_hours": 13, "longest_run": "Our DFT code, RPBE single point (112 atoms, 4 k-points, spin-polarised, light settings): 3.5 min on 16 vCPUs (Intel Xeon)"}], "GGAs with dispersion forces": [{"method": "optB86b-vdW", "program": "VASP 6.6.1", "values": {"volume": 25.86, "a": 12.833, "b": 21.164, "c": 21.331}, "minus_measured": {"volume": -0.32, "a": 0.097, "b": -0.172, "c": -0.248}, "volume_above_measured_percent": -1.2, "magnetic_order": "ferrimagnetic, undecided"}, {"method": "optB88-vdW", "program": "VASP 6.6.1", "values": {"volume": 26.52, "a": 12.929, "b": 21.36, "c": 21.515}, "minus_measured": {"volume": 0.34, "a": 0.193, "b": 0.024, "c": -0.064}, "volume_above_measured_percent": 1.3, "magnetic_order": "ferrimagnetic, undecided"}, {"method": "PBE+D3", "program": "our DFT code", "values": {"volume": 25.54, "a": 12.758, "b": 21.1, "c": 21.255}, "minus_measured": {"volume": -0.64, "a": 0.022, "b": -0.236, "c": -0.324}, "volume_above_measured_percent": -2.4, "magnetic_order": "ferrimagnetic, undecided", "vCPU_hours": 29, "longest_run": "Our DFT code, PBE+D3 single point with band energies (56 atoms, 4×4×4 k-mesh, bands at 12 k-points, spin-polarised): 6.5 min on 16 vCPUs (Intel Xeon)"}, {"method": "rev-vdW-DF2", "program": "VASP 6.6.1", "values": {"volume": 26.0, "a": 12.852, "b": 21.206, "c": 21.374}, "minus_measured": {"volume": -0.18, "a": 0.116, "b": -0.13, "c": -0.205}, "volume_above_measured_percent": -0.7, "magnetic_order": "antiferromagnetic, undecided"}, {"method": "revPBE+D3", "program": "our DFT code", "values": {"volume": 25.19, "a": 12.711, "b": 21.006, "c": 21.135}, "minus_measured": {"volume": -0.99, "a": -0.025, "b": -0.33, "c": -0.444}, "volume_above_measured_percent": -3.8, "magnetic_order": "ferrimagnetic, undecided", "vCPU_hours": 27, "longest_run": "Our DFT code, revPBE+D3 single point with band energies (56 atoms, 3×3×3 k-mesh, bands at 48 k-points, spin-polarised): 8.2 min on 16 vCPUs (Intel Xeon)"}, {"method": "rVV10", "program": "VASP 6.6.1", "values": {"volume": 26.94, "a": 13.015, "b": 21.478, "c": 21.587}, "minus_measured": {"volume": 0.76, "a": 0.279, "b": 0.142, "c": 0.008}, "volume_above_measured_percent": 2.9, "magnetic_order": "antiferromagnetic, undecided"}, {"method": "vdW-DF-cx", "program": "VASP 6.6.1", "values": {"volume": 25.43, "a": 12.765, "b": 21.033, "c": 21.218}, "minus_measured": {"volume": -0.75, "a": 0.029, "b": -0.303, "c": -0.361}, "volume_above_measured_percent": -2.9, "magnetic_order": "ferrimagnetic, undecided"}, {"method": "vdW-DF2", "program": "VASP 6.6.1", "values": {"volume": 29.25, "a": 13.334, "b": 22.112, "c": 22.219}, "minus_measured": {"volume": 3.07, "a": 0.598, "b": 0.776, "c": 0.64}, "volume_above_measured_percent": 11.7, "magnetic_order": "ferrimagnetic, undecided"}, {"method": "vdW-DF3-opt2", "program": "VASP 6.6.1", "values": {"volume": 25.81, "a": 12.824, "b": 21.153, "c": 21.315}, "minus_measured": {"volume": -0.37, "a": 0.088, "b": -0.183, "c": -0.264}, "volume_above_measured_percent": -1.4, "magnetic_order": "ferrimagnetic, undecided"}], "meta-GGAs": [{"method": "r²SCAN", "program": "our DFT code", "values": {"volume": 26.52, "a": 12.82, "b": 21.383, "c": 21.668}, "minus_measured": {"volume": 0.34, "a": 0.084, "b": 0.047, "c": 0.089}, "volume_above_measured_percent": 1.3, "magnetic_order": "ferrimagnetic, undecided", "vCPU_hours": 20, "longest_run": "Our DFT code, r²SCAN single point with band energies (56 atoms, 3×3×3 k-mesh, bands at 48 k-points, spin-polarised): 6.8 min on 16 vCPUs (Intel Xeon)"}, {"method": "r²SCAN", "program": "VASP 6.6.1", "values": {"volume": 26.42, "a": 12.82, "b": 21.354, "c": 21.621}, "minus_measured": {"volume": 0.24, "a": 0.084, "b": 0.018, "c": 0.042}, "volume_above_measured_percent": 0.9, "magnetic_order": "ferrimagnetic, undecided"}, {"method": "r²SCAN+D3", "program": "our DFT code", "values": {"volume": 25.88, "a": 12.747, "b": 21.223, "c": 21.428}, "minus_measured": {"volume": -0.3, "a": 0.011, "b": -0.113, "c": -0.151}, "volume_above_measured_percent": -1.1, "magnetic_order": "ferrimagnetic, undecided", "vCPU_hours": 17, "longest_run": "Our DFT code, r²SCAN+D3 single point with band energies (56 atoms, 3×3×3 k-mesh, bands at 33 k-points, spin-polarised): 6.3 min on 16 vCPUs (Intel Xeon)"}, {"method": "r²SCAN+D4", "program": "our DFT code", "values": {"volume": 26.02, "a": 12.768, "b": 21.257, "c": 21.477}, "minus_measured": {"volume": -0.16, "a": 0.032, "b": -0.079, "c": -0.102}, "volume_above_measured_percent": -0.6, "magnetic_order": "ferrimagnetic, undecided", "vCPU_hours": 22, "longest_run": "Our DFT code, r²SCAN+D4 single point with band energies (56 atoms, 3×3×3 k-mesh, bands at 48 k-points, spin-polarised): 6.7 min on 16 vCPUs (Intel Xeon)"}, {"method": "r²SCAN+rVV10", "program": "our DFT code", "values": {"volume": 25.87, "a": 12.751, "b": 21.216, "c": 21.424}, "minus_measured": {"volume": -0.31, "a": 0.015, "b": -0.12, "c": -0.155}, "volume_above_measured_percent": -1.2, "magnetic_order": "ferrimagnetic, undecided", "vCPU_hours": 20, "longest_run": "Our DFT code, r²SCAN+rVV10 single point (56 atoms, 3×3×3 k-mesh, spin-polarised): 4.4 min on 16 vCPUs (Intel Xeon)"}], "hybrid functionals": [{"method": "B3LYP", "program": "our DFT code", "values": {"volume": 28.62, "a": 13.056, "b": 21.954, "c": 22.37}, "minus_measured": {"volume": 2.44, "a": 0.32, "b": 0.618, "c": 0.791}, "volume_above_measured_percent": 9.3, "magnetic_order": "ferrimagnetic, undecided", "vCPU_hours": 59, "longest_run": "Our DFT code, B3LYP single point (56 atoms, 3 k-points, spin-polarised): 20 min on 32 vCPUs (Intel Xeon)"}, {"method": "HSE06", "program": "our DFT code", "values": {"volume": 26.97, "a": 12.819, "b": 21.508, "c": 21.912}, "minus_measured": {"volume": 0.79, "a": 0.083, "b": 0.172, "c": 0.333}, "volume_above_measured_percent": 3.0, "magnetic_order": "ferrimagnetic, undecided", "vCPU_hours": 94, "longest_run": "Our DFT code, HSE06 relaxation (56 atoms, 3 k-points, spin-polarised, 4 steps): 51 min on 32 vCPUs (Intel Xeon)"}, {"method": "HSE06+D3", "program": "our DFT code", "values": {"volume": 25.18, "a": 12.624, "b": 21.049, "c": 21.228}, "minus_measured": {"volume": -1.0, "a": -0.112, "b": -0.287, "c": -0.351}, "volume_above_measured_percent": -3.8, "magnetic_order": "ferrimagnetic, undecided", "vCPU_hours": 125, "longest_run": "Our DFT code, HSE06+D3 relaxation (56 atoms, 3 k-points, spin-polarised, 5 steps): 71 min on 32 vCPUs (Intel Xeon)"}, {"method": "HSEsol", "program": "our DFT code", "values": {"volume": 25.76, "a": 12.669, "b": 21.182, "c": 21.502}, "minus_measured": {"volume": -0.42, "a": -0.067, "b": -0.154, "c": -0.077}, "volume_above_measured_percent": -1.6, "magnetic_order": "ferrimagnetic, undecided", "vCPU_hours": 164, "longest_run": "Our DFT code, HSEsol relaxation (56 atoms, 3 k-points, spin-polarised, 5 steps): 88 min on 32 vCPUs (Intel Xeon)"}, {"method": "PBE0", "program": "our DFT code", "values": {"volume": 26.92, "a": 12.821, "b": 21.492, "c": 21.881}, "minus_measured": {"volume": 0.74, "a": 0.085, "b": 0.156, "c": 0.302}, "volume_above_measured_percent": 2.8, "magnetic_order": "ferrimagnetic, undecided", "vCPU_hours": 57, "longest_run": "Our DFT code, PBE0 single point (56 atoms, 3 k-points, spin-polarised): 23 min on 32 vCPUs (Intel Xeon)"}, {"method": "r²SCAN0", "program": "our DFT code", "values": {"volume": 26.61, "a": 12.774, "b": 21.417, "c": 21.792}, "minus_measured": {"volume": 0.43, "a": 0.038, "b": 0.081, "c": 0.213}, "volume_above_measured_percent": 1.7, "magnetic_order": "ferrimagnetic, undecided", "vCPU_hours": 61, "longest_run": "Our DFT code, r²SCAN0 single point (56 atoms, 3 k-points, spin-polarised): 26 min on 32 vCPUs (Intel Xeon)"}, {"method": "r²SCANh", "program": "our DFT code", "values": {"volume": 26.59, "a": 12.795, "b": 21.41, "c": 21.745}, "minus_measured": {"volume": 0.41, "a": 0.059, "b": 0.074, "c": 0.166}, "volume_above_measured_percent": 1.6, "magnetic_order": "ferrimagnetic, undecided", "vCPU_hours": 50, "longest_run": "Our DFT code, r²SCANh single point (56 atoms, 3 k-points, spin-polarised): 24 min on 32 vCPUs (AMD EPYC)"}]}, "without_a_value": [{"methods": ["SCAN in VASP"], "why": "Our set-up doesn't run it."}, {"methods": ["AM05 in VASP", "BEEF-vdW in VASP", "LAK in VASP", "r²SCAN in ABINIT"], "why": "It gave no result. It was stopped before it finished."}, {"methods": ["revTPSS in VASP"], "why": "Our set-up doesn't run it."}, {"methods": ["MS2 in VASP"], "why": "Our set-up doesn't run it."}, {"methods": ["r²SCAN-L in VASP"], "why": "Our set-up doesn't run it."}, {"methods": ["OFR2 in VASP"], "why": "Our set-up doesn't run it."}]}